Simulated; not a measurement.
{"formula": "InBr3", "space_group": "C2/m", "property": "cell", "units": {"volume": "Å³ per atom", "a": "Å", "b": "Å", "c": "Å", "β": "degrees"}, "notes": ["The measured volume is a single paper's, mostly at room temperature, and other papers' can differ from it by 1 or 2%.", "A calculated cell leaves out zero-point and thermal expansion, unless its method names them.", "The starting structure is a measured one from the Crystallography Open Database, with 8 atoms in the primitive cell.", "The measured cell has been carried to the calculated one's setting, which needn't be its paper's.", "A method without structure_from relaxed the crystal itself. Its time sums all of its runs on this crystal, with any search of magnetic orders. A method with structure_from starts from that ground state, whose runs its time leaves out, and so does one with relaxed_again_from, which then relaxes the crystal by its own method. Runs on elements and free atoms, which many crystals share, are mostly left out too. Machines differ, so like runs' times can differ severalfold. K-points are counted before symmetry."], "notes_on_several_methods": [{"methods": ["MACE-MPA-0 (a learned potential that was trained on PBE), at its own relaxed structure and not DFT's", "PET-MAD (a learned potential that was trained on r²SCAN), at its own relaxed structure and not DFT's", "PET-OMat (a learned potential that was trained on PBE), at its own relaxed structure and not DFT's", "PET-OMATPES (a learned potential that was trained on r²SCAN), at its own relaxed structure and not DFT's"], "note": "If its parts are held together only weakly, the volume can be far off, since the energy then changes little with the gaps between them and no potential has dispersion."}], "caution": "Some of these results are doubtful; see the notes after them.", "measured": [{"quantity": "volume", "value": 30.33, "conditions": "at an unlisted temperature", "source": "Staffel and Meyer, Zeitschrift für anorganische und allgemeine Chemie 563, 27, 1988; COD 1539511"}, {"quantity": "a", "value": 6.646, "conditions": "at an unlisted temperature", "source": "Staffel and Meyer, Zeitschrift für anorganische und allgemeine Chemie 563, 27, 1988; COD 1539511"}, {"quantity": "b", "value": 11.641, "conditions": "at an unlisted temperature", "source": "Staffel and Meyer, Zeitschrift für anorganische und allgemeine Chemie 563, 27, 1988; COD 1539511"}, {"quantity": "c", "value": 6.633, "conditions": "at an unlisted temperature", "source": "Staffel and Meyer, Zeitschrift für anorganische und allgemeine Chemie 563, 27, 1988; COD 1539511"}, {"quantity": "β", "value": 108.99, "conditions": "at an unlisted temperature", "source": "Staffel and Meyer, Zeitschrift für anorganische und allgemeine Chemie 563, 27, 1988; COD 1539511"}], "calculated": {"learned potentials": [{"method": "MACE-MPA-0 (a learned potential that was trained on PBE), at its own relaxed structure and not DFT's", "program": "UPET 0.3.1; MACE 0.3.16; ASE 3.30", "calculation": "a look by learned potentials", "values": {"volume": 37.82}, "minus_measured": {"volume": 7.49}, "vCPU_hours": 0.3, "longest_run": "The learned potentials MACE-MPA-0, PET-MAD, PET-OMat and PET-OMATPES, relaxation in each (36 atoms): 63 s on 4 vCPUs (AMD EPYC)", "time_is_shared_with": ["PET-MAD", "PET-OMATPES", "PET-OMat"]}, {"method": "PET-MAD (a learned potential that was trained on r²SCAN), at its own relaxed structure and not DFT's", "program": "UPET 0.3.1; MACE 0.3.16; ASE 3.30", "calculation": "a look by learned potentials", "values": {"volume": 32.68}, "minus_measured": {"volume": 2.35}, "vCPU_hours": 0.3, "longest_run": "The learned potentials MACE-MPA-0, PET-MAD, PET-OMat and PET-OMATPES, relaxation in each (36 atoms): 63 s on 4 vCPUs (AMD EPYC)", "time_is_shared_with": ["PET-OMATPES", "PET-OMat", "MACE-MPA-0"]}, {"method": "PET-OMat (a learned potential that was trained on PBE), at its own relaxed structure and not DFT's", "program": "UPET 0.3.1; MACE 0.3.16; ASE 3.30", "calculation": "a look by learned potentials", "values": {"volume": 37.73}, "minus_measured": {"volume": 7.4}, "vCPU_hours": 0.3, "longest_run": "The learned potentials MACE-MPA-0, PET-MAD, PET-OMat and PET-OMATPES, relaxation in each (36 atoms): 63 s on 4 vCPUs (AMD EPYC)", "time_is_shared_with": ["PET-MAD", "PET-OMATPES", "MACE-MPA-0"]}, {"method": "PET-OMATPES (a learned potential that was trained on r²SCAN), at its own relaxed structure and not DFT's", "program": "UPET 0.3.1; MACE 0.3.16; ASE 3.30", "calculation": "a look by learned potentials", "values": {"volume": 33.05}, "minus_measured": {"volume": 2.72}, "vCPU_hours": 0.3, "longest_run": "The learned potentials MACE-MPA-0, PET-MAD, PET-OMat and PET-OMATPES, relaxation in each (36 atoms): 63 s on 4 vCPUs (AMD EPYC)", "time_is_shared_with": ["PET-MAD", "PET-OMat", "MACE-MPA-0"]}], "the local density approximation": [{"method": "LDA", "program": "our DFT code", "values": {"volume": 29.15, "a": 6.632, "b": 11.474, "c": 6.493, "β": 109.26}, "minus_measured": {"volume": -1.18, "a": -0.014, "b": -0.167, "c": -0.14, "β": 0.27}, "volume_above_measured_percent": -3.9, "vCPU_hours": 0.074, "longest_run": "Our DFT code, LDA relaxation (8 atoms, 36 k-points, 7 steps): 15 s on 4 vCPUs (AMD EPYC)"}], "GGAs": [{"method": "AM05", "program": "VASP 6.6.1", "caution": "Some of these results are doubtful; see the notes after them.", "values": {"volume": 52.22}, "minus_measured": {"volume": 21.89}, "volume_above_measured_percent": 72.2}, {"method": "BLYP", "program": "our DFT code", "caution": "Some of these results are doubtful; see the notes after them.", "values": {"volume": 63.12}, "minus_measured": {"volume": 32.79}, "volume_above_measured_percent": 108.1, "vCPU_hours": 0.2, "longest_run": "Our DFT code, BLYP relaxation (8 atoms, 32 k-points, 29 steps): 82 s on 4 vCPUs (AMD EPYC)"}, {"method": "PBE", "program": "VASP 6.6.1", "caution": "Some of these results are doubtful; see the notes after them.", "values": {"volume": 37.77, "a": 6.932, "b": 12.003, "c": 7.58, "β": 106.61}, "minus_measured": {"volume": 7.44, "a": 0.286, "b": 0.362, "c": 0.947, "β": -2.38}, "volume_above_measured_percent": 24.5}, {"method": "PBE", "program": "our DFT code", "caution": "Some of these results are doubtful; see the notes after them.", "values": {"volume": 37.88, "a": 6.933, "b": 12.008, "c": 7.583, "β": 106.25}, "minus_measured": {"volume": 7.55, "a": 0.287, "b": 0.367, "c": 0.95, "β": -2.74}, "volume_above_measured_percent": 24.9, "vCPU_hours": 0.081, "longest_run": "Our DFT code, PBE relaxation (8 atoms, 32 k-points, 9 steps): 21 s on 4 vCPUs (AMD EPYC)"}, {"method": "PBEsol", "program": "our DFT code", "values": {"volume": 32.65, "a": 6.767, "b": 11.716, "c": 6.926, "β": 107.95}, "minus_measured": {"volume": 2.32, "a": 0.121, "b": 0.075, "c": 0.293, "β": -1.04}, "volume_above_measured_percent": 7.7, "vCPU_hours": 0.072, "longest_run": "Our DFT code, PBEsol relaxation (8 atoms, 32 k-points, 7 steps): 17 s on 4 vCPUs (AMD EPYC)"}, {"method": "PBEsol", "program": "VASP 6.6.1", "values": {"volume": 32.61, "a": 6.768, "b": 11.713, "c": 6.922, "β": 108.03}, "minus_measured": {"volume": 2.28, "a": 0.122, "b": 0.072, "c": 0.289, "β": -0.96}, "volume_above_measured_percent": 7.5}, {"method": "revPBE", "program": "our DFT code", "caution": "Some of these results are doubtful; see the notes after them.", "values": {"volume": 46.93, "a": 7.06, "b": 12.228, "c": 8.946, "β": 103.51}, "minus_measured": {"volume": 16.6, "a": 0.414, "b": 0.587, "c": 2.313, "β": -5.48}, "volume_above_measured_percent": 54.7, "vCPU_hours": 0.14, "longest_run": "Our DFT code, revPBE relaxation (8 atoms, 32 k-points, 16 steps): 40 s on 4 vCPUs (AMD EPYC)"}, {"method": "RPBE", "program": "our DFT code", "caution": "Some of these results are doubtful; see the notes after them.", "values": {"volume": 43.03, "a": 7.085, "b": 12.27, "c": 8.214, "β": 105.37}, "minus_measured": {"volume": 12.7, "a": 0.439, "b": 0.629, "c": 1.581, "β": -3.62}, "volume_above_measured_percent": 41.9, "vCPU_hours": 0.11, "longest_run": "Our DFT code, RPBE relaxation (8 atoms, 32 k-points, 12 steps): 31 s on 4 vCPUs (AMD EPYC)"}], "GGAs with dispersion forces": [{"method": "BEEF-vdW", "program": "VASP 6.6.1", "values": {"volume": 35.21, "a": 6.956, "b": 12.036, "c": 7.102, "β": 108.66}, "minus_measured": {"volume": 4.88, "a": 0.31, "b": 0.395, "c": 0.469, "β": -0.33}, "volume_above_measured_percent": 16.1}, {"method": "optB86b-vdW", "program": "VASP 6.6.1", "values": {"volume": 31.23, "a": 6.755, "b": 11.694, "c": 6.696, "β": 109.17}, "minus_measured": {"volume": 0.9, "a": 0.109, "b": 0.053, "c": 0.063, "β": 0.18}, "volume_above_measured_percent": 3.0}, {"method": "optB88-vdW", "program": "VASP 6.6.1", "values": {"volume": 31.59, "a": 6.792, "b": 11.758, "c": 6.705, "β": 109.27}, "minus_measured": {"volume": 1.26, "a": 0.146, "b": 0.117, "c": 0.072, "β": 0.28}, "volume_above_measured_percent": 4.2}, {"method": "PBE+D3", "program": "our DFT code", "values": {"volume": 31.53, "a": 6.771, "b": 11.721, "c": 6.726, "β": 109.05}, "minus_measured": {"volume": 1.2, "a": 0.125, "b": 0.08, "c": 0.093, "β": 0.06}, "volume_above_measured_percent": 4.0, "vCPU_hours": 0.06, "longest_run": "Our DFT code, PBE+D3 relaxation (8 atoms, 32 k-points, 6 steps): 14 s on 4 vCPUs (AMD EPYC)"}, {"method": "rev-vdW-DF2", "program": "VASP 6.6.1", "values": {"volume": 31.4, "a": 6.77, "b": 11.719, "c": 6.705, "β": 109.16}, "minus_measured": {"volume": 1.07, "a": 0.124, "b": 0.078, "c": 0.072, "β": 0.17}, "volume_above_measured_percent": 3.5}, {"method": "revPBE+D3", "program": "our DFT code", "values": {"volume": 30.85, "a": 6.733, "b": 11.662, "c": 6.659, "β": 109.29}, "minus_measured": {"volume": 0.52, "a": 0.087, "b": 0.021, "c": 0.026, "β": 0.3}, "volume_above_measured_percent": 1.7, "vCPU_hours": 0.064, "longest_run": "Our DFT code, revPBE+D3 single point with band energies (8 atoms, 36 k-points, bands at 97 k-points): 18 s on 4 vCPUs (AMD EPYC)"}, {"method": "rVV10", "program": "VASP 6.6.1", "values": {"volume": 31.74, "a": 6.83, "b": 11.822, "c": 6.67, "β": 109.45}, "minus_measured": {"volume": 1.41, "a": 0.184, "b": 0.181, "c": 0.037, "β": 0.46}, "volume_above_measured_percent": 4.7}, {"method": "vdW-DF-cx", "program": "VASP 6.6.1", "values": {"volume": 31.41, "a": 6.743, "b": 11.673, "c": 6.748, "β": 108.88}, "minus_measured": {"volume": 1.08, "a": 0.097, "b": 0.032, "c": 0.115, "β": -0.11}, "volume_above_measured_percent": 3.6}, {"method": "vdW-DF2", "program": "VASP 6.6.1", "values": {"volume": 34.68, "a": 7.025, "b": 12.151, "c": 6.891, "β": 109.37}, "minus_measured": {"volume": 4.35, "a": 0.379, "b": 0.51, "c": 0.258, "β": 0.38}, "volume_above_measured_percent": 14.4}, {"method": "vdW-DF3-opt2", "program": "VASP 6.6.1", "values": {"volume": 30.87, "a": 6.741, "b": 11.67, "c": 6.65, "β": 109.26}, "minus_measured": {"volume": 0.54, "a": 0.095, "b": 0.029, "c": 0.017, "β": 0.27}, "volume_above_measured_percent": 1.8}], "meta-GGAs": [{"method": "LAK", "program": "VASP 6.6.1", "values": {"volume": 32.61, "a": 6.877, "b": 11.877, "c": 6.767, "β": 109.25}, "minus_measured": {"volume": 2.28, "a": 0.231, "b": 0.236, "c": 0.134, "β": 0.26}, "volume_above_measured_percent": 7.5}, {"method": "MS2", "program": "VASP 6.6.1", "values": {"volume": 33.84, "a": 6.816, "b": 11.798, "c": 7.075, "β": 107.9}, "minus_measured": {"volume": 3.51, "a": 0.17, "b": 0.157, "c": 0.442, "β": -1.09}, "volume_above_measured_percent": 11.6}, {"method": "revTPSS", "program": "VASP 6.6.1", "caution": "Some of these results are doubtful; see the notes after them.", "values": {"volume": 40.38, "a": 6.849, "b": 11.864, "c": 8.228, "β": 104.92}, "minus_measured": {"volume": 10.05, "a": 0.203, "b": 0.223, "c": 1.595, "β": -4.07}, "volume_above_measured_percent": 33.1}, {"method": "r²SCAN", "program": "our DFT code", "values": {"volume": 33.11, "a": 6.816, "b": 11.798, "c": 6.942, "β": 108.43}, "minus_measured": {"volume": 2.78, "a": 0.17, "b": 0.157, "c": 0.309, "β": -0.56}, "volume_above_measured_percent": 9.2, "vCPU_hours": 0.093, "longest_run": "Our DFT code, r²SCAN single point with band energies (8 atoms, 32 k-points, bands at 68 k-points): 20 s on 4 vCPUs (AMD EPYC)"}, {"method": "r²SCAN", "program": "VASP 6.6.1", "values": {"volume": 33.08, "a": 6.815, "b": 11.793, "c": 6.941, "β": 108.43}, "minus_measured": {"volume": 2.75, "a": 0.169, "b": 0.152, "c": 0.308, "β": -0.56}, "volume_above_measured_percent": 9.1}, {"method": "r²SCAN", "program": "ABINIT 10.8.3", "values": {"volume": 33.09, "a": 6.816, "b": 11.791, "c": 6.943, "β": 108.4}, "minus_measured": {"volume": 2.76, "a": 0.17, "b": 0.15, "c": 0.31, "β": -0.59}, "volume_above_measured_percent": 9.1}, {"method": "r²SCAN+D3", "program": "our DFT code", "values": {"volume": 31.34, "a": 6.751, "b": 11.684, "c": 6.726, "β": 109.07}, "minus_measured": {"volume": 1.01, "a": 0.105, "b": 0.043, "c": 0.093, "β": 0.08}, "volume_above_measured_percent": 3.3, "vCPU_hours": 0.092, "longest_run": "Our DFT code, r²SCAN+D3 relaxation (8 atoms, 32 k-points, 6 steps): 18 s on 4 vCPUs (AMD EPYC)"}, {"method": "r²SCAN+D4", "program": "our DFT code", "values": {"volume": 31.68, "a": 6.767, "b": 11.71, "c": 6.764, "β": 108.96}, "minus_measured": {"volume": 1.35, "a": 0.121, "b": 0.069, "c": 0.131, "β": -0.03}, "volume_above_measured_percent": 4.5, "vCPU_hours": 0.068, "longest_run": "Our DFT code, r²SCAN+D4 relaxation (8 atoms, 32 k-points, 7 steps): 18 s on 4 vCPUs (AMD EPYC)"}, {"method": "r²SCAN+rVV10", "program": "our DFT code", "values": {"volume": 30.93, "a": 6.729, "b": 11.648, "c": 6.683, "β": 109.16}, "minus_measured": {"volume": 0.6, "a": 0.083, "b": 0.007, "c": 0.05, "β": 0.17}, "volume_above_measured_percent": 2.0, "vCPU_hours": 0.093, "longest_run": "Our DFT code, r²SCAN+rVV10 relaxation (8 atoms, 32 k-points, 7 steps): 21 s on 4 vCPUs (AMD EPYC)"}, {"method": "SCAN", "program": "VASP 6.6.1", "values": {"volume": 32.36, "a": 6.79, "b": 11.754, "c": 6.846, "β": 108.65}, "minus_measured": {"volume": 2.03, "a": 0.144, "b": 0.113, "c": 0.213, "β": -0.34}, "volume_above_measured_percent": 6.7}], "hybrid functionals": [{"method": "B3LYP", "program": "our DFT code", "caution": "Some of these results are doubtful; see the notes after them.", "values": {"volume": 56.55}, "minus_measured": {"volume": 26.22}, "volume_above_measured_percent": 86.5, "vCPU_hours": 0.73, "longest_run": "Our DFT code, B3LYP relaxation (8 atoms, 18 k-points, 21 steps): 1.7 min on 16 vCPUs (Intel Xeon)"}, {"method": "HSE06", "program": "our DFT code", "caution": "Some of these results are doubtful; see the notes after them.", "values": {"volume": 36.66, "a": 6.854, "b": 11.868, "c": 7.479, "β": 105.41}, "minus_measured": {"volume": 6.33, "a": 0.208, "b": 0.227, "c": 0.846, "β": -3.58}, "volume_above_measured_percent": 20.9, "vCPU_hours": 0.29, "longest_run": "Our DFT code, r²SCAN single point with band energies (8 atoms, 32 k-points, bands at 83 k-points): 30 s on 4 vCPUs (AMD EPYC)"}, {"method": "HSE06", "program": "VASP 6.6.1", "caution": "Some of these results are doubtful; see the notes after them.", "values": {"volume": 37.01, "a": 6.851, "b": 11.866, "c": 7.62, "β": 107.09}, "minus_measured": {"volume": 6.68, "a": 0.205, "b": 0.225, "c": 0.987, "β": -1.9}, "volume_above_measured_percent": 22.0}, {"method": "HSE06+D3", "program": "our DFT code", "values": {"volume": 30.21, "a": 6.68, "b": 11.563, "c": 6.607, "β": 108.68}, "minus_measured": {"volume": -0.12, "a": 0.034, "b": -0.078, "c": -0.026, "β": -0.31}, "volume_above_measured_percent": -0.4, "vCPU_hours": 0.21, "longest_run": "Our DFT code, r²SCAN+rVV10 relaxation (8 atoms, 32 k-points, 7 steps): 21 s on 4 vCPUs (AMD EPYC)"}, {"method": "HSEsol", "program": "our DFT code", "values": {"volume": 32.82, "a": 6.746, "b": 11.674, "c": 6.973, "β": 107.03}, "minus_measured": {"volume": 2.49, "a": 0.1, "b": 0.033, "c": 0.34, "β": -1.96}, "volume_above_measured_percent": 8.2, "vCPU_hours": 2.0, "longest_run": "Our DFT code, HSEsol relaxation (8 atoms, 18 k-points, 8 steps): 6.3 min on 16 vCPUs (Intel Xeon)"}, {"method": "PBE0", "program": "our DFT code", "caution": "Some of these results are doubtful; see the notes after them.", "values": {"volume": 36.63, "a": 6.849, "b": 11.86, "c": 7.494, "β": 105.66}, "minus_measured": {"volume": 6.3, "a": 0.203, "b": 0.219, "c": 0.861, "β": -3.33}, "volume_above_measured_percent": 20.8, "vCPU_hours": 0.49, "longest_run": "Our DFT code, PBE0 relaxation (8 atoms, 18 k-points, 8 steps): 45 s on 16 vCPUs (Intel Xeon)"}, {"method": "r²SCAN0", "program": "our DFT code", "values": {"volume": 32.86, "a": 6.784, "b": 11.738, "c": 6.935, "β": 107.82}, "minus_measured": {"volume": 2.53, "a": 0.138, "b": 0.097, "c": 0.302, "β": -1.17}, "volume_above_measured_percent": 8.3, "vCPU_hours": 0.23, "longest_run": "Our DFT code, r²SCAN single point with band energies (8 atoms, 32 k-points, bands at 68 k-points): 20 s on 4 vCPUs (AMD EPYC)"}, {"method": "r²SCANh", "program": "our DFT code", "values": {"volume": 33.06, "a": 6.804, "b": 11.772, "c": 6.939, "β": 107.87}, "minus_measured": {"volume": 2.73, "a": 0.158, "b": 0.131, "c": 0.306, "β": -1.12}, "volume_above_measured_percent": 9.0, "vCPU_hours": 0.23, "longest_run": "Our DFT code, r²SCAN single point with band energies (8 atoms, 32 k-points, bands at 64 k-points): 20 s on 4 vCPUs (AMD EPYC)"}]}, "without_a_value": [{"methods": ["r²SCAN-L in VASP"], "why": "Our set-up doesn't run it."}, {"methods": ["OFR2 in VASP"], "why": "Our set-up doesn't run it."}], "notes_on_the_results": {"notes_on_several_methods": [{"methods": ["AM05", "BLYP", "revPBE", "revTPSS", "B3LYP"], "note": "Its relaxation moved far from the starting structure, so its bonding may differ from the real crystal's."}, {"methods": ["AM05", "BLYP", "PBE", "revPBE", "RPBE", "revTPSS", "B3LYP", "HSE06", "PBE0"], "note": "Its layers, chains or molecules are all but unbound in this functional, so its volume probably depends on where the relaxation stopped."}]}}